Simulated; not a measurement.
{"formula": "Ti3AlC2", "space_group": "P6_3/mmc", "property": "optical phonons", "units": {"highest phonon at Γ without LO–TO splitting": "cm⁻¹"}, "notes": ["A measured frequency includes anharmonicity, which a harmonic one leaves out, and a mode that the measurement doesn't see can lie higher.", "The starting structure is a calculated one from the Materials Project, with 12 atoms in the primitive cell.", "A method without structure_from relaxed the crystal itself. Its time sums all of its runs on this crystal, with any search of magnetic orders. A method with structure_from starts from that ground state, whose runs its time leaves out, and so does one with relaxed_again_from, which then relaxes the crystal by its own method. Runs on elements and free atoms, which many crystals share, are mostly left out too. Machines differ, so like runs' times can differ severalfold. K-points are counted before symmetry."], "measured": [{"quantity": "highest zone-centre phonon that isn't an LO mode", "value": 663, "conditions": "by Raman scattering", "source": "quoted by Hu et al., Physical Chemistry Chemical Physics, 2015"}], "calculated": {"learned potentials": [{"method": "PET-MAD, harmonic, on a structure that the potential relaxed and DFT didn't", "program": "the learned potential PET-MAD", "relaxed_again_from": "r²SCAN", "calculation": "harmonic phonons in a learned potential", "values": {"highest phonon at Γ without LO–TO splitting": 656}, "minus_measured": {"highest phonon at Γ without LO–TO splitting": -7}, "vCPU_hours": 0.079, "longest_run": "phonopy, phonon spectrum and thermal properties from given force constants (12 atoms): 3 s on 4 vCPUs (Intel Xeon)"}, {"method": "PET-OMAD, harmonic, on a structure that the potential relaxed and DFT didn't", "program": "the learned potential PET-OMAD", "relaxed_again_from": "r²SCAN", "calculation": "harmonic phonons in a learned potential", "values": {"highest phonon at Γ without LO–TO splitting": 668}, "minus_measured": {"highest phonon at Γ without LO–TO splitting": 5}, "vCPU_hours": 0.056, "longest_run": "phonopy, phonon spectrum and thermal properties from given force constants (12 atoms): 3 s on 4 vCPUs (Intel Xeon)"}, {"method": "PET-OMat, harmonic, on a structure that the potential relaxed and DFT didn't", "program": "the learned potential PET-OMat", "relaxed_again_from": "r²SCAN", "calculation": "harmonic phonons in a learned potential", "values": {"highest phonon at Γ without LO–TO splitting": 655}, "minus_measured": {"highest phonon at Γ without LO–TO splitting": -8}, "vCPU_hours": 0.051, "longest_run": "phonopy, phonon spectrum and thermal properties from given force constants (12 atoms): 3 s on 4 vCPUs (Intel Xeon)"}], "the local density approximation": [{"method": "LDA", "program": "our DFT code", "structure_from": "LDA", "calculation": "lattice dynamics at Γ", "values": {"highest phonon at Γ without LO–TO splitting": 685}, "minus_measured": {"highest phonon at Γ without LO–TO splitting": 22}, "vCPU_hours": 0.65, "longest_run": "Our DFT code, LDA DFPT Γ-point phonons with their ground state (12 atoms, 768 k-points): 2.5 min on 16 vCPUs (Intel Xeon)"}], "GGAs": [{"method": "AM05", "program": "VASP 6.6.1", "structure_from": "AM05", "calculation": "lattice dynamics at Γ", "values": {"highest phonon at Γ without LO–TO splitting": 675}, "minus_measured": {"highest phonon at Γ without LO–TO splitting": 12}}, {"method": "BLYP", "program": "our DFT code", "structure_from": "BLYP", "calculation": "lattice dynamics at Γ", "values": {"highest phonon at Γ without LO–TO splitting": 628}, "minus_measured": {"highest phonon at Γ without LO–TO splitting": -35}, "vCPU_hours": 0.43, "longest_run": "Our DFT code, BLYP DFPT Γ-point phonons with their ground state (12 atoms, 768 k-points): 96 s on 16 vCPUs (Intel Xeon)"}, {"method": "PBE", "program": "our DFT code", "structure_from": "PBE", "calculation": "lattice dynamics at Γ", "values": {"highest phonon at Γ without LO–TO splitting": 654}, "minus_measured": {"highest phonon at Γ without LO–TO splitting": -9}, "vCPU_hours": 0.4, "longest_run": "Our DFT code, PBE DFPT Γ-point phonons with their ground state (12 atoms, 768 k-points): 89 s on 16 vCPUs (Intel Xeon)"}, {"method": "PBEsol", "program": "our DFT code", "structure_from": "PBEsol", "calculation": "lattice dynamics at Γ", "values": {"highest phonon at Γ without LO–TO splitting": 673}, "minus_measured": {"highest phonon at Γ without LO–TO splitting": 10}, "vCPU_hours": 0.62, "longest_run": "Our DFT code, PBEsol DFPT Γ-point phonons with their ground state (12 atoms, 768 k-points): 2.3 min on 16 vCPUs (AMD EPYC)"}, {"method": "PBEsol, harmonic, on the crystal relaxed again in that", "program": "our DFT code", "relaxed_again_from": "r²SCAN", "calculation": "harmonic phonons", "values": {"highest phonon at Γ without LO–TO splitting": 673}, "minus_measured": {"highest phonon at Γ without LO–TO splitting": 10}, "vCPU_hours": 21, "longest_run": "Our DFT code, PBEsol single point (48 atoms, 256 k-points): 5.2 min on 16 vCPUs (Intel Xeon)"}, {"method": "revPBE", "program": "our DFT code", "structure_from": "revPBE", "calculation": "lattice dynamics at Γ", "values": {"highest phonon at Γ without LO–TO splitting": 646}, "minus_measured": {"highest phonon at Γ without LO–TO splitting": -17}, "vCPU_hours": 0.53, "longest_run": "Our DFT code, revPBE DFPT Γ-point phonons with their ground state (12 atoms, 768 k-points): 2.0 min on 16 vCPUs (Intel Xeon)"}, {"method": "RPBE", "program": "our DFT code", "structure_from": "RPBE", "calculation": "lattice dynamics at Γ", "values": {"highest phonon at Γ without LO–TO splitting": 643}, "minus_measured": {"highest phonon at Γ without LO–TO splitting": -20}, "vCPU_hours": 0.54, "longest_run": "Our DFT code, RPBE DFPT Γ-point phonons with their ground state (12 atoms, 768 k-points): 2.0 min on 16 vCPUs (Intel Xeon)"}], "GGAs with dispersion forces": [{"method": "BEEF-vdW", "program": "VASP 6.6.1", "structure_from": "BEEF-vdW", "calculation": "lattice dynamics at Γ", "values": {"highest phonon at Γ without LO–TO splitting": 654}, "minus_measured": {"highest phonon at Γ without LO–TO splitting": -9}}, {"method": "optB86b-vdW", "program": "VASP 6.6.1", "structure_from": "optB86b-vdW", "calculation": "lattice dynamics at Γ", "values": {"highest phonon at Γ without LO–TO splitting": 665}, "minus_measured": {"highest phonon at Γ without LO–TO splitting": 2}}, {"method": "optB88-vdW", "program": "VASP 6.6.1", "structure_from": "optB88-vdW", "calculation": "lattice dynamics at Γ", "values": {"highest phonon at Γ without LO–TO splitting": 655}, "minus_measured": {"highest phonon at Γ without LO–TO splitting": -8}}, {"method": "PBE+D3", "program": "our DFT code", "structure_from": "PBE+D3", "calculation": "lattice dynamics at Γ", "values": {"highest phonon at Γ without LO–TO splitting": 677}, "minus_measured": {"highest phonon at Γ without LO–TO splitting": 14}, "vCPU_hours": 0.6, "longest_run": "Our DFT code, PBE+D3 DFPT Γ-point phonons with their ground state (12 atoms, 768 k-points): 2.2 min on 16 vCPUs (Intel Xeon)"}, {"method": "rev-vdW-DF2", "program": "VASP 6.6.1", "structure_from": "rev-vdW-DF2", "calculation": "lattice dynamics at Γ", "values": {"highest phonon at Γ without LO–TO splitting": 663}, "minus_measured": {"highest phonon at Γ without LO–TO splitting": 0}}, {"method": "revPBE+D3", "program": "our DFT code", "structure_from": "revPBE+D3", "calculation": "lattice dynamics at Γ", "values": {"highest phonon at Γ without LO–TO splitting": 691}, "minus_measured": {"highest phonon at Γ without LO–TO splitting": 28}, "vCPU_hours": 0.51, "longest_run": "Our DFT code, revPBE+D3 DFPT Γ-point phonons with their ground state (12 atoms, 768 k-points): 1.9 min on 16 vCPUs (AMD EPYC)"}, {"method": "rVV10", "program": "VASP 6.6.1", "structure_from": "rVV10", "calculation": "lattice dynamics at Γ", "values": {"highest phonon at Γ without LO–TO splitting": 644}, "minus_measured": {"highest phonon at Γ without LO–TO splitting": -19}}, {"method": "vdW-DF-cx", "program": "VASP 6.6.1", "structure_from": "vdW-DF-cx", "calculation": "lattice dynamics at Γ", "values": {"highest phonon at Γ without LO–TO splitting": 670}, "minus_measured": {"highest phonon at Γ without LO–TO splitting": 7}}, {"method": "vdW-DF2", "program": "VASP 6.6.1", "structure_from": "vdW-DF2", "calculation": "lattice dynamics at Γ", "values": {"highest phonon at Γ without LO–TO splitting": 616}, "minus_measured": {"highest phonon at Γ without LO–TO splitting": -47}}, {"method": "vdW-DF3-opt2", "program": "VASP 6.6.1", "structure_from": "vdW-DF3-opt2", "calculation": "lattice dynamics at Γ", "values": {"highest phonon at Γ without LO–TO splitting": 665}, "minus_measured": {"highest phonon at Γ without LO–TO splitting": 2}}], "meta-GGAs": [{"method": "LAK", "program": "VASP 6.6.1", "structure_from": "LAK", "calculation": "lattice dynamics at Γ", "values": {"highest phonon at Γ without LO–TO splitting": 672}, "minus_measured": {"highest phonon at Γ without LO–TO splitting": 9}}, {"method": "MS2", "program": "VASP 6.6.1", "structure_from": "MS2", "calculation": "lattice dynamics at Γ", "values": {"highest phonon at Γ without LO–TO splitting": 677}, "minus_measured": {"highest phonon at Γ without LO–TO splitting": 14}}, {"method": "OFR2", "program": "VASP 6.6.1", "structure_from": "OFR2", "calculation": "lattice dynamics at Γ", "values": {"highest phonon at Γ without LO–TO splitting": 667}, "minus_measured": {"highest phonon at Γ without LO–TO splitting": 4}}, {"method": "revTPSS", "program": "VASP 6.6.1", "structure_from": "revTPSS", "calculation": "lattice dynamics at Γ", "values": {"highest phonon at Γ without LO–TO splitting": 671}, "minus_measured": {"highest phonon at Γ without LO–TO splitting": 8}}, {"method": "r²SCAN", "program": "our DFT code", "structure_from": "r²SCAN", "calculation": "lattice dynamics at Γ", "values": {"highest phonon at Γ without LO–TO splitting": 673}, "minus_measured": {"highest phonon at Γ without LO–TO splitting": 10}, "vCPU_hours": 1.3, "longest_run": "Our DFT code, r²SCAN DFPT Γ-point phonons with their ground state (12 atoms, 768 k-points): 4.8 min on 16 vCPUs (AMD EPYC)"}, {"method": "r²SCAN+D3", "program": "our DFT code", "structure_from": "r²SCAN+D3", "calculation": "lattice dynamics at Γ", "values": {"highest phonon at Γ without LO–TO splitting": 683}, "minus_measured": {"highest phonon at Γ without LO–TO splitting": 20}, "vCPU_hours": 1.7, "longest_run": "Our DFT code, r²SCAN+D3 DFPT Γ-point phonons with their ground state (12 atoms, 768 k-points): 6.3 min on 16 vCPUs (Intel Xeon)"}, {"method": "r²SCAN+D4", "program": "our DFT code", "structure_from": "r²SCAN+D4", "calculation": "lattice dynamics at Γ", "values": {"highest phonon at Γ without LO–TO splitting": 677}, "minus_measured": {"highest phonon at Γ without LO–TO splitting": 14}, "vCPU_hours": 0.73, "longest_run": "Our DFT code, r²SCAN+D4 finite-difference Γ-point phonons with their ground state (12 atoms, 768 k-points): 2.8 min on 16 vCPUs (Intel Xeon)"}, {"method": "r²SCAN+rVV10", "program": "our DFT code", "structure_from": "r²SCAN+rVV10", "calculation": "lattice dynamics at Γ", "values": {"highest phonon at Γ without LO–TO splitting": 677}, "minus_measured": {"highest phonon at Γ without LO–TO splitting": 14}, "vCPU_hours": 1.5, "longest_run": "Our DFT code, r²SCAN+rVV10 finite-difference Γ-point phonons with their ground state (12 atoms, 768 k-points): 5.5 min on 16 vCPUs (Intel Xeon)"}, {"method": "r²SCAN, harmonic", "program": "our DFT code", "structure_from": "r²SCAN", "calculation": "harmonic phonons", "values": {"highest phonon at Γ without LO–TO splitting": 672}, "minus_measured": {"highest phonon at Γ without LO–TO splitting": 9}, "vCPU_hours": 40, "longest_run": "Our DFT code, r²SCAN single point (48 atoms, 256 k-points): 7.1 min on 16 vCPUs (Intel Xeon)"}, {"method": "SCAN", "program": "VASP 6.6.1", "structure_from": "SCAN", "calculation": "lattice dynamics at Γ", "values": {"highest phonon at Γ without LO–TO splitting": 677}, "minus_measured": {"highest phonon at Γ without LO–TO splitting": 14}}], "hybrid functionals": [{"method": "B3LYP", "program": "our DFT code", "structure_from": "B3LYP", "calculation": "lattice dynamics at Γ", "values": {"highest phonon at Γ without LO–TO splitting": 667}, "minus_measured": {"highest phonon at Γ without LO–TO splitting": 4}, "vCPU_hours": 36, "longest_run": "Our DFT code, B3LYP finite-difference Γ-point phonons with their ground state (12 atoms, 768 k-points): 68 min on 32 vCPUs (Intel Xeon)"}, {"method": "HSE06", "program": "our DFT code", "structure_from": "HSE06", "calculation": "lattice dynamics at Γ", "values": {"highest phonon at Γ without LO–TO splitting": 694}, "minus_measured": {"highest phonon at Γ without LO–TO splitting": 31}, "vCPU_hours": 18, "longest_run": "Our DFT code, HSE06 finite-difference Γ-point phonons with their ground state (12 atoms, 768 k-points): 34 min on 32 vCPUs (Intel Xeon)"}, {"method": "HSE06+D3", "program": "our DFT code", "structure_from": "HSE06+D3", "calculation": "lattice dynamics at Γ", "values": {"highest phonon at Γ without LO–TO splitting": 722}, "minus_measured": {"highest phonon at Γ without LO–TO splitting": 59}, "vCPU_hours": 11, "longest_run": "Our DFT code, HSE06+D3 finite-difference Γ-point phonons with their ground state (12 atoms, 768 k-points): 21 min on 32 vCPUs (AMD EPYC)"}, {"method": "HSEsol", "program": "our DFT code", "structure_from": "HSEsol", "calculation": "lattice dynamics at Γ", "values": {"highest phonon at Γ without LO–TO splitting": 706}, "minus_measured": {"highest phonon at Γ without LO–TO splitting": 43}, "vCPU_hours": 13, "longest_run": "Our DFT code, HSEsol finite-difference Γ-point phonons with their ground state (12 atoms, 768 k-points): 24 min on 32 vCPUs (AMD EPYC)"}, {"method": "PBE0", "program": "our DFT code", "structure_from": "PBE0", "calculation": "lattice dynamics at Γ", "caution": "Some of these results are doubtful; see the notes after them.", "values": {"highest phonon at Γ without LO–TO splitting": 696}, "minus_measured": {"highest phonon at Γ without LO–TO splitting": 33}, "vCPU_hours": 159, "longest_run": "Our DFT code, PBE0 finite-difference Γ-point phonons with their ground state (12 atoms, 768 k-points): 5.0 h on 32 vCPUs (Intel Xeon)", "notes_on_the_results": {"notes": ["The forces are far from proportional to the displacements, so these frequencies are rough."]}}, {"method": "r²SCAN0", "program": "our DFT code", "structure_from": "r²SCAN0", "calculation": "lattice dynamics at Γ", "caution": "Some of these results are doubtful; see the notes after them.", "values": {"highest phonon at Γ without LO–TO splitting": 686}, "minus_measured": {"highest phonon at Γ without LO–TO splitting": 23}, "vCPU_hours": 167, "longest_run": "Our DFT code, r²SCAN0 finite-difference Γ-point phonons with their ground state (12 atoms, 768 k-points): 5.2 h on 32 vCPUs (AMD EPYC)", "notes_on_the_results": {"notes": ["The forces are far from proportional to the displacements, so these frequencies are rough."]}}, {"method": "r²SCANh", "program": "our DFT code", "structure_from": "r²SCANh", "calculation": "lattice dynamics at Γ", "values": {"highest phonon at Γ without LO–TO splitting": 684}, "minus_measured": {"highest phonon at Γ without LO–TO splitting": 21}, "vCPU_hours": 12, "longest_run": "Our DFT code, r²SCANh finite-difference Γ-point phonons with their ground state (12 atoms, 768 k-points): 22 min on 32 vCPUs (AMD EPYC)"}]}, "without_a_value": [{"methods": ["lattice dynamics at Γ, on r²SCAN-L in VASP"], "why": "It gave no result. The electrons did not reach self-consistency in VASP."}]}